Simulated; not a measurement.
{"formula": "Zn2SiO4", "space_group": "R-3", "property": "formation and cohesive energy", "units": {"formation energy": "eV per atom", "cohesive energy": "eV per atom"}, "notes": ["A measured enthalpy of formation is usually for about 298 K, and from the elements in their standard states. It includes zero-point motion and the heat that the compound and its elements take up from 0 K, which a calculated formation energy leaves out.", "The measured volume is a single paper's, mostly at room temperature, and other papers' can differ from it by 1 or 2%.", "The starting structure is a measured one from the Crystallography Open Database, with 42 atoms in the primitive cell.", "A method without structure_from relaxed the crystal itself. Its time sums all of its runs on this crystal, with any search of magnetic orders. A method with structure_from starts from that ground state, whose runs its time leaves out, and so does one with relaxed_again_from, which then relaxes the crystal by its own method. Runs on elements and free atoms, which many crystals share, are mostly left out too. Machines differ, so like runs' times can differ severalfold. K-points are counted before symmetry."], "measured": [{"quantity": "enthalpy of formation", "value": -2.433, "conditions": "at room temperature, taken here to be of the form with space group R-3", "source": "quoted by Friedrich et al., arXiv:1811.08952, 2018"}, {"quantity": "cohesive energy", "value": 4.96, "conditions": "as an enthalpy, which we made from the first enthalpy of formation above and the elements' measured enthalpies of atomisation at 298 K", "source": "for the elements, Cox et al., CODATA Key Values for Thermodynamics, 1989", "remark": "Vibrations, and the free atoms' spin–orbit coupling, usually put such a value below the cohesive energy that is calculated without them, most of all with light or with heavy elements."}], "calculated": {"learned potentials": [{"method": "MACE-MPA-0 (a learned potential that was trained on PBE), at its own relaxed structure and not DFT's", "program": "UPET 0.3.1; MACE 0.3.16; ASE 3.30", "values": {"formation energy": -2.0}, "minus_measured": {"formation energy": 0.433}, "vCPU_hours": 1.6, "longest_run": "The learned potentials MACE-MPA-0, PET-MAD, PET-OMat and PET-OMATPES, relaxation in each (80 atoms): 4.1 min on 4 vCPUs (AMD EPYC)", "time_is_shared_with": ["PET-MAD", "PET-OMATPES", "PET-OMat"]}, {"method": "PET-MAD (a learned potential that was trained on r²SCAN), at its own relaxed structure and not DFT's", "program": "UPET 0.3.1; MACE 0.3.16; ASE 3.30", "values": {"formation energy": -2.276}, "minus_measured": {"formation energy": 0.157}, "vCPU_hours": 1.6, "longest_run": "The learned potentials MACE-MPA-0, PET-MAD, PET-OMat and PET-OMATPES, relaxation in each (80 atoms): 4.1 min on 4 vCPUs (AMD EPYC)", "time_is_shared_with": ["PET-OMATPES", "PET-OMat", "MACE-MPA-0"]}, {"method": "PET-OMat (a learned potential that was trained on PBE), at its own relaxed structure and not DFT's", "program": "UPET 0.3.1; MACE 0.3.16; ASE 3.30", "values": {"formation energy": -2.04}, "minus_measured": {"formation energy": 0.393}, "vCPU_hours": 1.6, "longest_run": "The learned potentials MACE-MPA-0, PET-MAD, PET-OMat and PET-OMATPES, relaxation in each (80 atoms): 4.1 min on 4 vCPUs (AMD EPYC)", "time_is_shared_with": ["PET-MAD", "PET-OMATPES", "MACE-MPA-0"]}, {"method": "PET-OMATPES (a learned potential that was trained on r²SCAN), at its own relaxed structure and not DFT's", "program": "UPET 0.3.1; MACE 0.3.16; ASE 3.30", "values": {"formation energy": -2.247}, "minus_measured": {"formation energy": 0.186}, "vCPU_hours": 1.6, "longest_run": "The learned potentials MACE-MPA-0, PET-MAD, PET-OMat and PET-OMATPES, relaxation in each (80 atoms): 4.1 min on 4 vCPUs (AMD EPYC)", "time_is_shared_with": ["PET-MAD", "PET-OMat", "MACE-MPA-0"]}], "the local density approximation": [{"method": "LDA", "program": "our DFT code", "notes": ["Its PAW files were made for PBE, and in tests two programs' LDA formation energies typically differed by 0.01 eV per atom, and by 0.02 in oxides."], "values": {"formation energy": -2.328}, "minus_measured": {"formation energy": 0.105}, "volume_above_measured_percent": -3.7, "vCPU_hours": 0.2, "longest_run": "Our DFT code, LDA single point with band energies (42 atoms, 3×3×3 k-mesh, bands at 47 k-points): 13 s on 16 vCPUs (AMD EPYC)"}], "GGAs": [{"method": "BLYP", "program": "our DFT code", "values": {"formation energy": -2.129}, "minus_measured": {"formation energy": 0.304}, "volume_above_measured_percent": 6.0, "vCPU_hours": 0.25, "longest_run": "Our DFT code, BLYP single point with band energies (42 atoms, 3×3×3 k-mesh, bands at 47 k-points): 20 s on 16 vCPUs (AMD EPYC)"}, {"method": "PBE", "program": "VASP 6.6.1", "values": {"formation energy": -2.029}, "minus_measured": {"formation energy": 0.404}, "volume_above_measured_percent": 3.7}, {"method": "PBE", "program": "our DFT code", "values": {"formation energy": -2.032}, "minus_measured": {"formation energy": 0.401}, "volume_above_measured_percent": 3.5, "vCPU_hours": 0.22, "longest_run": "Our DFT code, PBE single point with band energies (42 atoms, 3×3×3 k-mesh, bands at 47 k-points): 20 s on 16 vCPUs (AMD EPYC)"}, {"method": "PBEsol", "program": "our DFT code", "values": {"formation energy": -2.09}, "minus_measured": {"formation energy": 0.343}, "volume_above_measured_percent": -0.2, "vCPU_hours": 0.17, "longest_run": "Our DFT code, PBEsol single point with band energies (42 atoms, 3×3×3 k-mesh, bands at 47 k-points): 12 s on 16 vCPUs (AMD EPYC)"}, {"method": "PBEsol", "program": "VASP 6.6.1", "values": {"formation energy": -2.09}, "minus_measured": {"formation energy": 0.343}, "volume_above_measured_percent": -0.1}, {"method": "revPBE", "program": "our DFT code", "values": {"formation energy": -1.91}, "minus_measured": {"formation energy": 0.523}, "volume_above_measured_percent": 6.0, "vCPU_hours": 0.23, "longest_run": "Our DFT code, revPBE single point with band energies (42 atoms, 3×3×3 k-mesh, bands at 47 k-points): 20 s on 16 vCPUs (AMD EPYC)"}, {"method": "RPBE", "program": "our DFT code", "values": {"formation energy": -1.906}, "minus_measured": {"formation energy": 0.527}, "volume_above_measured_percent": 6.8, "vCPU_hours": 0.19, "longest_run": "Our DFT code, RPBE single point with band energies (42 atoms, 3×3×3 k-mesh, bands at 47 k-points): 11 s on 16 vCPUs (AMD EPYC)"}], "GGAs with dispersion forces": [{"method": "BEEF-vdW", "program": "VASP 6.6.1", "values": {"formation energy": -2.056}, "minus_measured": {"formation energy": 0.377}, "volume_above_measured_percent": 4.4}, {"method": "optB86b-vdW", "program": "VASP 6.6.1", "values": {"formation energy": -2.148}, "minus_measured": {"formation energy": 0.285}, "volume_above_measured_percent": 1.3}, {"method": "optB88-vdW", "program": "VASP 6.6.1", "values": {"formation energy": -2.214}, "minus_measured": {"formation energy": 0.219}, "volume_above_measured_percent": 2.1}, {"method": "PBE+D3", "program": "our DFT code", "values": {"formation energy": -2.045}, "minus_measured": {"formation energy": 0.388}, "volume_above_measured_percent": 1.6, "vCPU_hours": 0.18, "longest_run": "Our DFT code, PBE+D3 single point with band energies (42 atoms, 3×3×3 k-mesh, bands at 47 k-points): 12 s on 16 vCPUs (AMD EPYC)"}, {"method": "rev-vdW-DF2", "program": "VASP 6.6.1", "values": {"formation energy": -2.146}, "minus_measured": {"formation energy": 0.287}, "volume_above_measured_percent": 1.6}, {"method": "revPBE+D3", "program": "our DFT code", "values": {"formation energy": -1.935}, "minus_measured": {"formation energy": 0.498}, "volume_above_measured_percent": 1.9, "vCPU_hours": 0.2, "longest_run": "Our DFT code, revPBE+D3 single point with band energies (42 atoms, 3×3×3 k-mesh, bands at 47 k-points): 15 s on 16 vCPUs (AMD EPYC)"}, {"method": "rVV10", "program": "VASP 6.6.1", "values": {"formation energy": -2.152}, "minus_measured": {"formation energy": 0.281}, "volume_above_measured_percent": 3.7}, {"method": "vdW-DF-cx", "program": "VASP 6.6.1", "values": {"formation energy": -2.098}, "minus_measured": {"formation energy": 0.335}, "volume_above_measured_percent": 0.5}, {"method": "vdW-DF2", "program": "VASP 6.6.1", "values": {"formation energy": -2.229}, "minus_measured": {"formation energy": 0.204}, "volume_above_measured_percent": 7.4}, {"method": "vdW-DF3-opt2", "program": "VASP 6.6.1", "values": {"formation energy": -2.174}, "minus_measured": {"formation energy": 0.259}, "volume_above_measured_percent": 1.1}, {"method": "BEEF-vdW, with its ensemble's spread", "program": "VASP 6.6.1", "relaxed_again_from": "r²SCAN", "uncertainty_of_the_calculation": {"formation energy": 0.22}, "values": {"formation energy": -2.056}, "minus_measured": {"formation energy": 0.377}}], "meta-GGAs": [{"method": "LAK", "program": "VASP 6.6.1", "values": {"formation energy": -2.333}, "minus_measured": {"formation energy": 0.1}, "volume_above_measured_percent": 1.7}, {"method": "MS2", "program": "VASP 6.6.1", "values": {"formation energy": -2.041}, "minus_measured": {"formation energy": 0.392}, "volume_above_measured_percent": -0.5}, {"method": "revTPSS", "program": "VASP 6.6.1", "notes": ["In our tests this functional took one or more elements, which it isn't run on, to energies that seem too low by over 0.1 eV per atom. A compound could do the same."], "values": {"formation energy": -2.007}, "minus_measured": {"formation energy": 0.426}, "volume_above_measured_percent": 1.8}, {"method": "r²SCAN", "program": "our DFT code", "values": {"formation energy": -2.263, "cohesive energy": 4.97}, "minus_measured": {"formation energy": 0.17, "cohesive energy": 0.01}, "volume_above_measured_percent": -0.4, "vCPU_hours": 0.2, "longest_run": "Our DFT code, r²SCAN single point with band energies (42 atoms, 3×3×3 k-mesh, bands at 47 k-points): 32 s on 4 vCPUs (AMD EPYC 9R45)"}, {"method": "r²SCAN", "program": "VASP 6.6.1", "values": {"formation energy": -2.259, "cohesive energy": 4.95}, "minus_measured": {"formation energy": 0.174, "cohesive energy": -0.01}, "volume_above_measured_percent": 0.0}, {"method": "r²SCAN", "program": "ABINIT 10.8.3", "notes": ["With this program's PAW files, the formation energies of some oxides, nitrides and fluorides lay 0.04 to 0.07 eV per atom from another program's in tests."], "values": {"formation energy": -2.271}, "minus_measured": {"formation energy": 0.162}, "volume_above_measured_percent": -0.5}, {"method": "r²SCAN+D3", "program": "our DFT code", "values": {"formation energy": -2.27}, "minus_measured": {"formation energy": 0.163}, "volume_above_measured_percent": -1.2, "vCPU_hours": 0.26, "longest_run": "Our DFT code, r²SCAN+D3 single point with band energies (42 atoms, 3×3×3 k-mesh, bands at 47 k-points): 21 s on 16 vCPUs (AMD EPYC)"}, {"method": "r²SCAN+D4", "program": "our DFT code", "values": {"formation energy": -2.293}, "minus_measured": {"formation energy": 0.14}, "volume_above_measured_percent": -1.1, "vCPU_hours": 0.27, "longest_run": "Our DFT code, r²SCAN+D4 single point with band energies (42 atoms, 3×3×3 k-mesh, bands at 47 k-points): 23 s on 16 vCPUs (AMD EPYC)"}, {"method": "r²SCAN+rVV10", "program": "our DFT code", "values": {"formation energy": -2.289, "cohesive energy": 5.09}, "minus_measured": {"formation energy": 0.144, "cohesive energy": 0.13}, "volume_above_measured_percent": -1.2, "vCPU_hours": 0.27, "longest_run": "Our DFT code, r²SCAN+rVV10 single point with band energies (42 atoms, 3×3×3 k-mesh, bands at 47 k-points): 21 s on 16 vCPUs (AMD EPYC)"}, {"method": "SCAN", "program": "VASP 6.6.1", "values": {"formation energy": -2.256}, "minus_measured": {"formation energy": 0.177}, "volume_above_measured_percent": -0.9}], "hybrid functionals": [{"method": "B3LYP", "program": "our DFT code", "values": {"formation energy": -2.293}, "minus_measured": {"formation energy": 0.14}, "volume_above_measured_percent": 2.7, "vCPU_hours": 0.67, "longest_run": "Our DFT code, B3LYP relaxation (42 atoms, 2×2×2 k-mesh, 6 steps): 50 s on 16 vCPUs (AMD EPYC)"}, {"method": "HSE06", "program": "our DFT code", "values": {"formation energy": -2.181}, "minus_measured": {"formation energy": 0.252}, "volume_above_measured_percent": 0.6, "vCPU_hours": 0.57, "longest_run": "Our DFT code, r²SCAN single point (42 atoms, 3×3×3 k-mesh, spin-polarised): 31 s on 4 vCPUs (Intel Xeon 6975P-C)"}, {"method": "HSE06", "program": "VASP 6.6.1", "values": {"formation energy": -2.174}, "minus_measured": {"formation energy": 0.259}, "volume_above_measured_percent": 0.8}, {"method": "HSE06+D3", "program": "our DFT code", "values": {"formation energy": -2.18}, "minus_measured": {"formation energy": 0.253}, "volume_above_measured_percent": -1.3, "vCPU_hours": 0.55, "longest_run": "Our DFT code, HSE06 single point (42 atoms, 3×3×3 k-mesh): 35 s on 16 vCPUs (AMD EPYC)"}, {"method": "HSEsol", "program": "our DFT code", "values": {"formation energy": -2.24}, "minus_measured": {"formation energy": 0.193}, "volume_above_measured_percent": -2.0, "vCPU_hours": 2.0, "longest_run": "Our DFT code, HSEsol single point (42 atoms, 3×3×3 k-mesh): 3.6 min on 16 vCPUs (Intel Xeon)"}, {"method": "PBE0", "program": "our DFT code", "values": {"formation energy": -2.189}, "minus_measured": {"formation energy": 0.244}, "volume_above_measured_percent": 0.5, "vCPU_hours": 0.71, "longest_run": "Our DFT code, PBE0 relaxation (42 atoms, 2×2×2 k-mesh, 4 steps): 58 s on 16 vCPUs (AMD EPYC)"}, {"method": "r²SCAN0", "program": "our DFT code", "values": {"formation energy": -2.354}, "minus_measured": {"formation energy": 0.079}, "volume_above_measured_percent": -1.7, "vCPU_hours": 0.74, "longest_run": "Our DFT code, r²SCAN0 relaxation (42 atoms, 2×2×2 k-mesh, 4 steps): 69 s on 16 vCPUs (AMD EPYC)"}, {"method": "r²SCANh", "program": "our DFT code", "values": {"formation energy": -2.301}, "minus_measured": {"formation energy": 0.132}, "volume_above_measured_percent": -0.9, "vCPU_hours": 0.71, "H100_GPU_hours": 0.00094, "longest_run": "Our DFT code, r²SCANh relaxation (42 atoms, 2×2×2 k-mesh, 4 steps): 68 s on 16 vCPUs (AMD EPYC)"}]}, "without_a_value": [{"methods": ["AM05 in VASP"], "why": "It ran, and gave no value of this that we count. Its report says: Elemental O couldn't be calculated in AM05, so there is no formation energy."}, {"methods": ["r²SCAN-L in VASP"], "why": "Our set-up doesn't run it."}, {"methods": ["OFR2 in VASP"], "why": "Our set-up doesn't run it."}, {"methods": ["AFQMC on cohesion, on r²SCAN in our DFT code"], "why": "Our set-up doesn't run it: Its cell has over 96 electrons to be walked, which is too many for the memory that a run is given here, in the larger basis that a cohesive energy needs."}, {"methods": ["diffusion Monte Carlo on cohesion, on r²SCAN in our DFT code"], "why": "Our set-up doesn't run it: Diffusion Monte Carlo in the larger supercell of this crystal could outlast the 20 hours that a run is given here."}, {"methods": ["the RPA on formation and cohesion, on r²SCAN in our DFT code"], "why": "Our set-up doesn't run it: For the cell of this crystal, with 42 atoms in 521 Å³, one of the RPA's runs could outlast the 20 hours on 32 vCPUs that a run is given here. The time also goes by a cell's electrons and its symmetry."}]}